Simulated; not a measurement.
{"formula": "Ba2TiO4", "space_group": "P2_1/c", "property": "cell", "units": {"volume": "Å³ per atom", "a": "Å", "b": "Å", "c": "Å", "β": "degrees"}, "notes": ["The measured volume is a single paper's, mostly at room temperature, and other papers' can differ from it by 1 or 2%.", "A calculated cell leaves out zero-point and thermal expansion, unless its method names them.", "The starting structure is a measured one from the Crystallography Open Database, with 28 atoms in the primitive cell.", "The measured cell has been carried to the calculated one's setting, which needn't be its paper's.", "A method without structure_from relaxed the crystal itself. Its time sums all of its runs on this crystal, with any search of magnetic orders. A method with structure_from starts from that ground state, whose runs its time leaves out, and so does one with relaxed_again_from, which then relaxes the crystal by its own method. Runs on elements and free atoms, which many crystals share, are mostly left out too. Machines differ, so like runs' times can differ severalfold. K-points are counted before symmetry."], "measured": [{"quantity": "volume", "value": 17.61, "conditions": "at an unlisted temperature", "source": "Wu and Brown, Acta Crystallographica B 29, 2009, 1973; COD 2107242"}, {"quantity": "a", "value": 6.096, "conditions": "at an unlisted temperature", "source": "Wu and Brown, Acta Crystallographica B 29, 2009, 1973; COD 2107242"}, {"quantity": "b", "value": 7.681, "conditions": "at an unlisted temperature", "source": "Wu and Brown, Acta Crystallographica B 29, 2009, 1973; COD 2107242"}, {"quantity": "c", "value": 11.902, "conditions": "at an unlisted temperature", "source": "Wu and Brown, Acta Crystallographica B 29, 2009, 1973; COD 2107242"}, {"quantity": "β", "value": 117.77, "conditions": "at an unlisted temperature", "source": "Wu and Brown, Acta Crystallographica B 29, 2009, 1973; COD 2107242"}], "calculated": {"learned potentials": [{"method": "MACE-MPA-0 (a learned potential that was trained on PBE), at its own relaxed structure and not DFT's", "program": "UPET 0.3.1; MACE 0.3.16; ASE 3.30", "calculation": "a look by learned potentials", "values": {"volume": 18.53}, "minus_measured": {"volume": 0.92}, "vCPU_hours": 0.82, "longest_run": "The learned potentials MACE-MPA-0, PET-MAD, PET-OMat and PET-OMATPES, relaxation in each (84 atoms): 85 s on 4 vCPUs (AMD EPYC)", "time_is_shared_with": ["PET-MAD", "PET-OMATPES", "PET-OMat"]}, {"method": "PET-MAD (a learned potential that was trained on r²SCAN), at its own relaxed structure and not DFT's", "program": "UPET 0.3.1; MACE 0.3.16; ASE 3.30", "calculation": "a look by learned potentials", "values": {"volume": 17.77}, "minus_measured": {"volume": 0.16}, "vCPU_hours": 0.82, "longest_run": "The learned potentials MACE-MPA-0, PET-MAD, PET-OMat and PET-OMATPES, relaxation in each (84 atoms): 85 s on 4 vCPUs (AMD EPYC)", "time_is_shared_with": ["PET-OMATPES", "PET-OMat", "MACE-MPA-0"]}, {"method": "PET-OMat (a learned potential that was trained on PBE), at its own relaxed structure and not DFT's", "program": "UPET 0.3.1; MACE 0.3.16; ASE 3.30", "calculation": "a look by learned potentials", "values": {"volume": 18.47}, "minus_measured": {"volume": 0.86}, "vCPU_hours": 0.82, "longest_run": "The learned potentials MACE-MPA-0, PET-MAD, PET-OMat and PET-OMATPES, relaxation in each (84 atoms): 85 s on 4 vCPUs (AMD EPYC)", "time_is_shared_with": ["PET-MAD", "PET-OMATPES", "MACE-MPA-0"]}, {"method": "PET-OMATPES (a learned potential that was trained on r²SCAN), at its own relaxed structure and not DFT's", "program": "UPET 0.3.1; MACE 0.3.16; ASE 3.30", "calculation": "a look by learned potentials", "values": {"volume": 17.78}, "minus_measured": {"volume": 0.17}, "vCPU_hours": 0.82, "longest_run": "The learned potentials MACE-MPA-0, PET-MAD, PET-OMat and PET-OMATPES, relaxation in each (84 atoms): 85 s on 4 vCPUs (AMD EPYC)", "time_is_shared_with": ["PET-MAD", "PET-OMat", "MACE-MPA-0"]}], "the local density approximation": [{"method": "LDA", "program": "our DFT code", "values": {"volume": 16.7, "a": 6.028, "b": 7.533, "c": 11.581, "β": 117.22}, "minus_measured": {"volume": -0.91, "a": -0.068, "b": -0.148, "c": -0.321, "β": -0.55}, "volume_above_measured_percent": -5.2, "vCPU_hours": 0.18, "longest_run": "Our DFT code, LDA single point (28 atoms, 24 k-points, spin-polarised): 17 s on 4 vCPUs (AMD EPYC)"}], "GGAs": [{"method": "AM05", "program": "VASP 6.6.1", "values": {"volume": 17.59, "a": 6.137, "b": 7.645, "c": 11.814, "β": 117.33}, "minus_measured": {"volume": -0.02, "a": 0.041, "b": -0.036, "c": -0.088, "β": -0.44}, "volume_above_measured_percent": -0.1}, {"method": "BLYP", "program": "our DFT code", "values": {"volume": 18.97, "a": 6.312, "b": 7.824, "c": 12.141, "β": 117.63}, "minus_measured": {"volume": 1.36, "a": 0.216, "b": 0.143, "c": 0.239, "β": -0.14}, "volume_above_measured_percent": 7.7, "vCPU_hours": 0.16, "longest_run": "Our DFT code, BLYP single point (28 atoms, 24 k-points, spin-polarised): 17 s on 4 vCPUs (AMD EPYC)"}, {"method": "PBE", "program": "VASP 6.6.1", "values": {"volume": 18.19, "a": 6.209, "b": 7.728, "c": 11.962, "β": 117.47}, "minus_measured": {"volume": 0.58, "a": 0.113, "b": 0.047, "c": 0.06, "β": -0.3}, "volume_above_measured_percent": 3.3}, {"method": "PBE", "program": "our DFT code", "values": {"volume": 18.19, "a": 6.211, "b": 7.728, "c": 11.959, "β": 117.46}, "minus_measured": {"volume": 0.58, "a": 0.115, "b": 0.047, "c": 0.057, "β": -0.31}, "volume_above_measured_percent": 3.3, "vCPU_hours": 0.21, "longest_run": "Our DFT code, PBE single point (28 atoms, 24 k-points, spin-polarised): 17 s on 4 vCPUs (AMD EPYC)"}, {"method": "PBEsol", "program": "our DFT code", "values": {"volume": 17.31, "a": 6.103, "b": 7.614, "c": 11.736, "β": 117.27}, "minus_measured": {"volume": -0.3, "a": 0.007, "b": -0.067, "c": -0.166, "β": -0.5}, "volume_above_measured_percent": -1.7, "vCPU_hours": 0.24, "longest_run": "Our DFT code, PBEsol single point (28 atoms, 24 k-points, spin-polarised): 18 s on 4 vCPUs (AMD EPYC)"}, {"method": "PBEsol", "program": "VASP 6.6.1", "values": {"volume": 17.33, "a": 6.105, "b": 7.616, "c": 11.741, "β": 117.28}, "minus_measured": {"volume": -0.28, "a": 0.009, "b": -0.065, "c": -0.161, "β": -0.49}, "volume_above_measured_percent": -1.6}, {"method": "revPBE", "program": "our DFT code", "values": {"volume": 18.79, "a": 6.274, "b": 7.804, "c": 12.131, "β": 117.67}, "minus_measured": {"volume": 1.18, "a": 0.178, "b": 0.123, "c": 0.229, "β": -0.1}, "volume_above_measured_percent": 6.7, "vCPU_hours": 0.3, "longest_run": "Our DFT code, revPBE relaxation (28 atoms, 24 k-points, 7 steps): 37 s on 16 vCPUs (AMD EPYC)"}, {"method": "RPBE", "program": "our DFT code", "values": {"volume": 19.02, "a": 6.298, "b": 7.833, "c": 12.204, "β": 117.82}, "minus_measured": {"volume": 1.41, "a": 0.202, "b": 0.152, "c": 0.302, "β": 0.05}, "volume_above_measured_percent": 8.0, "vCPU_hours": 0.24, "longest_run": "Our DFT code, RPBE single point with band energies (28 atoms, 24 k-points, bands at 75 k-points): 19 s on 16 vCPUs (Intel Xeon)"}], "GGAs with dispersion forces": [{"method": "BEEF-vdW", "program": "VASP 6.6.1", "values": {"volume": 18.45, "a": 6.237, "b": 7.766, "c": 12.033, "β": 117.55}, "minus_measured": {"volume": 0.84, "a": 0.141, "b": 0.085, "c": 0.131, "β": -0.22}, "volume_above_measured_percent": 4.8}, {"method": "optB86b-vdW", "program": "VASP 6.6.1", "values": {"volume": 17.56, "a": 6.116, "b": 7.662, "c": 11.825, "β": 117.47}, "minus_measured": {"volume": -0.05, "a": 0.02, "b": -0.019, "c": -0.077, "β": -0.3}, "volume_above_measured_percent": -0.3}, {"method": "optB88-vdW", "program": "VASP 6.6.1", "values": {"volume": 17.76, "a": 6.146, "b": 7.686, "c": 11.868, "β": 117.49}, "minus_measured": {"volume": 0.15, "a": 0.05, "b": 0.005, "c": -0.034, "β": -0.28}, "volume_above_measured_percent": 0.9}, {"method": "PBE+D3", "program": "our DFT code", "values": {"volume": 17.67, "a": 6.143, "b": 7.665, "c": 11.843, "β": 117.47}, "minus_measured": {"volume": 0.06, "a": 0.047, "b": -0.016, "c": -0.059, "β": -0.3}, "volume_above_measured_percent": 0.3, "vCPU_hours": 0.2, "longest_run": "Our DFT code, PBE+D3 single point (28 atoms, 24 k-points, spin-polarised): 18 s on 4 vCPUs (AMD EPYC)"}, {"method": "rev-vdW-DF2", "program": "VASP 6.6.1", "values": {"volume": 17.65, "a": 6.137, "b": 7.671, "c": 11.834, "β": 117.48}, "minus_measured": {"volume": 0.04, "a": 0.041, "b": -0.01, "c": -0.068, "β": -0.29}, "volume_above_measured_percent": 0.2}, {"method": "revPBE+D3", "program": "our DFT code", "values": {"volume": 17.77, "a": 6.15, "b": 7.682, "c": 11.884, "β": 117.57}, "minus_measured": {"volume": 0.16, "a": 0.054, "b": 0.001, "c": -0.018, "β": -0.2}, "volume_above_measured_percent": 0.9, "vCPU_hours": 0.25, "longest_run": "Our DFT code, revPBE+D3 single point with band energies (28 atoms, 24 k-points, bands at 74 k-points): 19 s on 16 vCPUs (Intel Xeon)"}, {"method": "rVV10", "program": "VASP 6.6.1", "values": {"volume": 18.05, "a": 6.186, "b": 7.724, "c": 11.922, "β": 117.5}, "minus_measured": {"volume": 0.44, "a": 0.09, "b": 0.043, "c": 0.02, "β": -0.27}, "volume_above_measured_percent": 2.5}, {"method": "vdW-DF-cx", "program": "VASP 6.6.1", "values": {"volume": 17.37, "a": 6.09, "b": 7.638, "c": 11.783, "β": 117.44}, "minus_measured": {"volume": -0.24, "a": -0.006, "b": -0.043, "c": -0.119, "β": -0.33}, "volume_above_measured_percent": -1.4}, {"method": "vdW-DF2", "program": "VASP 6.6.1", "values": {"volume": 19.01, "a": 6.308, "b": 7.839, "c": 12.146, "β": 117.57}, "minus_measured": {"volume": 1.4, "a": 0.212, "b": 0.158, "c": 0.244, "β": -0.2}, "volume_above_measured_percent": 8.0}, {"method": "vdW-DF3-opt2", "program": "VASP 6.6.1", "values": {"volume": 17.55, "a": 6.12, "b": 7.657, "c": 11.813, "β": 117.43}, "minus_measured": {"volume": -0.06, "a": 0.024, "b": -0.024, "c": -0.089, "β": -0.34}, "volume_above_measured_percent": -0.4}], "meta-GGAs": [{"method": "LAK", "program": "VASP 6.6.1", "values": {"volume": 18.29, "a": 6.224, "b": 7.745, "c": 11.983, "β": 117.54}, "minus_measured": {"volume": 0.68, "a": 0.128, "b": 0.064, "c": 0.081, "β": -0.23}, "volume_above_measured_percent": 3.9}, {"method": "MS2", "program": "VASP 6.6.1", "values": {"volume": 17.68, "a": 6.137, "b": 7.67, "c": 11.85, "β": 117.42}, "minus_measured": {"volume": 0.07, "a": 0.041, "b": -0.011, "c": -0.052, "β": -0.35}, "volume_above_measured_percent": 0.4}, {"method": "revTPSS", "program": "VASP 6.6.1", "values": {"volume": 17.74, "a": 6.134, "b": 7.681, "c": 11.865, "β": 117.32}, "minus_measured": {"volume": 0.13, "a": 0.038, "b": 0.0, "c": -0.037, "β": -0.45}, "volume_above_measured_percent": 0.7}, {"method": "r²SCAN", "program": "our DFT code", "values": {"volume": 17.77, "a": 6.148, "b": 7.682, "c": 11.873, "β": 117.45}, "minus_measured": {"volume": 0.16, "a": 0.052, "b": 0.001, "c": -0.029, "β": -0.32}, "volume_above_measured_percent": 0.9, "vCPU_hours": 0.38, "longest_run": "Our DFT code, r²SCAN single point with band energies (28 atoms, 24 k-points, bands at 74 k-points): 21 s on 16 vCPUs (AMD EPYC)"}, {"method": "r²SCAN", "program": "VASP 6.6.1", "values": {"volume": 17.78, "a": 6.148, "b": 7.682, "c": 11.878, "β": 117.47}, "minus_measured": {"volume": 0.17, "a": 0.052, "b": 0.001, "c": -0.024, "β": -0.3}, "volume_above_measured_percent": 0.9}, {"method": "r²SCAN", "program": "ABINIT 10.8.3", "values": {"volume": 18.0, "a": 6.173, "b": 7.719, "c": 11.914, "β": 117.42}, "minus_measured": {"volume": 0.39, "a": 0.077, "b": 0.038, "c": 0.012, "β": -0.35}, "volume_above_measured_percent": 2.2}, {"method": "r²SCAN+D3", "program": "our DFT code", "values": {"volume": 17.53, "a": 6.114, "b": 7.654, "c": 11.822, "β": 117.47}, "minus_measured": {"volume": -0.08, "a": 0.018, "b": -0.027, "c": -0.08, "β": -0.3}, "volume_above_measured_percent": -0.5, "vCPU_hours": 0.29, "longest_run": "Our DFT code, r²SCAN+D3 relaxation (28 atoms, 24 k-points, 5 steps): 15 s on 16 vCPUs (AMD EPYC)"}, {"method": "r²SCAN+D4", "program": "our DFT code", "values": {"volume": 17.62, "a": 6.128, "b": 7.664, "c": 11.844, "β": 117.49}, "minus_measured": {"volume": 0.01, "a": 0.032, "b": -0.017, "c": -0.058, "β": -0.28}, "volume_above_measured_percent": 0.1, "vCPU_hours": 0.26, "longest_run": "Our DFT code, r²SCAN+D4 single point with band energies (28 atoms, 24 k-points, bands at 74 k-points): 15 s on 16 vCPUs (AMD EPYC)"}, {"method": "r²SCAN+rVV10", "program": "our DFT code", "values": {"volume": 17.47, "a": 6.1, "b": 7.652, "c": 11.813, "β": 117.5}, "minus_measured": {"volume": -0.14, "a": 0.004, "b": -0.029, "c": -0.089, "β": -0.27}, "volume_above_measured_percent": -0.8, "vCPU_hours": 0.47, "longest_run": "Our DFT code, r²SCAN+rVV10 single point (28 atoms, 24 k-points, spin-polarised): 42 s on 16 vCPUs (Intel Xeon)"}, {"method": "SCAN", "program": "VASP 6.6.1", "values": {"volume": 17.66, "a": 6.13, "b": 7.667, "c": 11.867, "β": 117.55}, "minus_measured": {"volume": 0.05, "a": 0.034, "b": -0.014, "c": -0.035, "β": -0.22}, "volume_above_measured_percent": 0.3}], "hybrid functionals": [{"method": "B3LYP", "program": "our DFT code", "values": {"volume": 18.45, "a": 6.251, "b": 7.756, "c": 12.014, "β": 117.49}, "minus_measured": {"volume": 0.84, "a": 0.155, "b": 0.075, "c": 0.112, "β": -0.28}, "volume_above_measured_percent": 4.8, "vCPU_hours": 0.74, "longest_run": "Our DFT code, B3LYP relaxation (28 atoms, 8 k-points, 5 steps): 44 s on 16 vCPUs (AMD EPYC)"}, {"method": "HSE06", "program": "our DFT code", "values": {"volume": 17.81, "a": 6.164, "b": 7.672, "c": 11.878, "β": 117.43}, "minus_measured": {"volume": 0.2, "a": 0.068, "b": -0.009, "c": -0.024, "β": -0.34}, "volume_above_measured_percent": 1.1, "vCPU_hours": 0.71, "longest_run": "Our DFT code, HSE06 relaxation (28 atoms, 8 k-points, 5 steps): 49 s on 16 vCPUs (AMD EPYC)"}, {"method": "HSE06", "program": "VASP 6.6.1", "values": {"volume": 17.81, "a": 6.162, "b": 7.677, "c": 11.869, "β": 117.38}, "minus_measured": {"volume": 0.2, "a": 0.066, "b": -0.004, "c": -0.033, "β": -0.39}, "volume_above_measured_percent": 1.1}, {"method": "HSE06+D3", "program": "our DFT code", "values": {"volume": 17.09, "a": 6.069, "b": 7.587, "c": 11.711, "β": 117.44}, "minus_measured": {"volume": -0.52, "a": -0.027, "b": -0.094, "c": -0.191, "β": -0.33}, "volume_above_measured_percent": -3.0, "vCPU_hours": 1.0, "longest_run": "Our DFT code, HSE06 single point with band energies (28 atoms, 12 k-points, bands at 2 k-points): 67 s on 16 vCPUs (Intel Xeon)"}, {"method": "HSEsol", "program": "our DFT code", "values": {"volume": 17.2, "a": 6.091, "b": 7.593, "c": 11.718, "β": 117.28}, "minus_measured": {"volume": -0.41, "a": -0.005, "b": -0.088, "c": -0.184, "β": -0.49}, "volume_above_measured_percent": -2.3, "vCPU_hours": 2.6, "longest_run": "Our DFT code, HSEsol relaxation (28 atoms, 8 k-points, 6 steps): 6.1 min on 16 vCPUs (Intel Xeon)"}, {"method": "PBE0", "program": "our DFT code", "values": {"volume": 17.78, "a": 6.161, "b": 7.672, "c": 11.864, "β": 117.4}, "minus_measured": {"volume": 0.17, "a": 0.065, "b": -0.009, "c": -0.038, "β": -0.37}, "volume_above_measured_percent": 1.0, "vCPU_hours": 1.1, "longest_run": "Our DFT code, PBE0 single point with band energies (28 atoms, 12 k-points, bands at 2 k-points): 1.8 min on 16 vCPUs (AMD EPYC)"}, {"method": "r²SCAN0", "program": "our DFT code", "values": {"volume": 17.58, "a": 6.126, "b": 7.651, "c": 11.829, "β": 117.43}, "minus_measured": {"volume": -0.03, "a": 0.03, "b": -0.03, "c": -0.073, "β": -0.34}, "volume_above_measured_percent": -0.2, "vCPU_hours": 1.1, "longest_run": "Our DFT code, r²SCAN0 single point with band energies (28 atoms, 12 k-points, bands at 2 k-points): 1.7 min on 16 vCPUs (AMD EPYC)"}, {"method": "r²SCANh", "program": "our DFT code", "values": {"volume": 17.69, "a": 6.139, "b": 7.669, "c": 11.856, "β": 117.44}, "minus_measured": {"volume": 0.08, "a": 0.043, "b": -0.012, "c": -0.046, "β": -0.33}, "volume_above_measured_percent": 0.5, "vCPU_hours": 0.65, "longest_run": "Our DFT code, r²SCANh relaxation (28 atoms, 8 k-points, 5 steps): 33 s on 16 vCPUs (AMD EPYC)"}]}, "without_a_value": [{"methods": ["r²SCAN-L in VASP"], "why": "Our set-up doesn't run it."}, {"methods": ["OFR2 in VASP"], "why": "Our set-up doesn't run it."}]}